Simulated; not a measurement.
{"formula": "Co2Al5", "space_group": "P6_3/mmc", "property": "cell", "units": {"volume": "Å³ per atom", "a": "Å", "c": "Å"}, "notes": ["The measured volume is a single paper's, mostly at room temperature, and other papers' can differ from it by 1 or 2%.", "A calculated cell leaves out zero-point and thermal expansion, unless its method names them.", "The starting structure is a measured one from the Crystallography Open Database, with 28 atoms in the primitive cell.", "Each ground state has the lowest of a few collinear magnetic orders, which needn't be the real crystal's.", "A method without structure_from relaxed the crystal itself. Its time sums all of its runs on this crystal, with any search of magnetic orders. A method with structure_from starts from that ground state, whose runs its time leaves out, and so does one with relaxed_again_from, which then relaxes the crystal by its own method. Runs on elements and free atoms, which many crystals share, are mostly left out too. Machines differ, so like runs' times can differ severalfold. K-points are counted before symmetry."], "measured": [{"quantity": "volume", "value": 13.67, "conditions": "at an unlisted temperature", "source": "Bradley and Cheng, Zeitschrift für Kristallographie, 1938; COD 1010445", "remark": "Cells that old were often given in kX units, and so may be 0.2% too short."}, {"quantity": "a", "value": 7.656, "conditions": "at an unlisted temperature", "source": "Bradley and Cheng, Zeitschrift für Kristallographie, 1938; COD 1010445"}, {"quantity": "c", "value": 7.539, "conditions": "at an unlisted temperature", "source": "Bradley and Cheng, Zeitschrift für Kristallographie, 1938; COD 1010445"}], "calculated": {"the local density approximation": [{"method": "LDA", "program": "our DFT code", "values": {"volume": 13.1, "a": 7.54, "c": 7.447}, "minus_measured": {"volume": -0.57, "a": -0.116, "c": -0.092}, "volume_above_measured_percent": -4.2, "magnetic_order": "none", "vCPU_hours": 0.81, "longest_run": "Our DFT code, LDA single point (56 atoms, 90 k-points, spin-polarised, light settings): 61 s on 16 vCPUs (AMD EPYC)"}], "GGAs": [{"method": "AM05", "program": "VASP 6.6.1", "values": {"volume": 13.44, "a": 7.602, "c": 7.519}, "minus_measured": {"volume": -0.23, "a": -0.054, "c": -0.02}, "volume_above_measured_percent": -1.7, "magnetic_order": "none"}, {"method": "BLYP", "program": "our DFT code", "values": {"volume": 14.27, "a": 7.764, "c": 7.657}, "minus_measured": {"volume": 0.6, "a": 0.108, "c": 0.118}, "volume_above_measured_percent": 4.4, "magnetic_order": "none", "vCPU_hours": 0.73, "longest_run": "Our DFT code, BLYP single point (28 atoms, 5×5×5 k-mesh, spin-polarised, light settings): 41 s on 4 vCPUs (Intel Xeon)"}, {"method": "PBE", "program": "our DFT code", "values": {"volume": 13.83, "a": 7.675, "c": 7.588}, "minus_measured": {"volume": 0.16, "a": 0.019, "c": 0.049}, "volume_above_measured_percent": 1.2, "magnetic_order": "none", "vCPU_hours": 0.83, "longest_run": "Our DFT code, PBE single point (28 atoms, 5×5×5 k-mesh, spin-polarised, light settings): 49 s on 4 vCPUs (Intel Xeon)"}, {"method": "PBEsol", "program": "our DFT code", "values": {"volume": 13.47, "a": 7.609, "c": 7.521}, "minus_measured": {"volume": -0.2, "a": -0.047, "c": -0.018}, "volume_above_measured_percent": -1.5, "magnetic_order": "none", "vCPU_hours": 0.7, "longest_run": "Our DFT code, PBEsol single point (28 atoms, 5×5×5 k-mesh, spin-polarised, light settings): 49 s on 4 vCPUs (Intel Xeon)"}, {"method": "revPBE", "program": "our DFT code", "values": {"volume": 14.05, "a": 7.716, "c": 7.629}, "minus_measured": {"volume": 0.38, "a": 0.06, "c": 0.09}, "volume_above_measured_percent": 2.8, "magnetic_order": "none", "vCPU_hours": 0.91, "longest_run": "Our DFT code, revPBE single point (56 atoms, 90 k-points, spin-polarised, light settings): 70 s on 16 vCPUs (AMD EPYC)"}, {"method": "RPBE", "program": "our DFT code", "values": {"volume": 14.12, "a": 7.729, "c": 7.643}, "minus_measured": {"volume": 0.45, "a": 0.073, "c": 0.104}, "volume_above_measured_percent": 3.3, "magnetic_order": "none", "vCPU_hours": 1.1, "longest_run": "Our DFT code, RPBE single point (28 atoms, 5×5×5 k-mesh, spin-polarised, light settings): 74 s on 4 vCPUs (Intel Xeon)"}], "GGAs with dispersion forces": [{"method": "BEEF-vdW", "program": "VASP 6.6.1", "values": {"volume": 13.84, "a": 7.675, "c": 7.599}, "minus_measured": {"volume": 0.17, "a": 0.019, "c": 0.06}, "volume_above_measured_percent": 1.3, "magnetic_order": "none"}, {"method": "optB86b-vdW", "program": "VASP 6.6.1", "values": {"volume": 13.66, "a": 7.645, "c": 7.556}, "minus_measured": {"volume": -0.01, "a": -0.011, "c": 0.017}, "volume_above_measured_percent": -0.1, "magnetic_order": "none"}, {"method": "optB88-vdW", "program": "VASP 6.6.1", "values": {"volume": 13.78, "a": 7.671, "c": 7.574}, "minus_measured": {"volume": 0.11, "a": 0.015, "c": 0.035}, "volume_above_measured_percent": 0.8, "magnetic_order": "none"}, {"method": "PBE+D3", "program": "our DFT code", "values": {"volume": 13.34, "a": 7.582, "c": 7.502}, "minus_measured": {"volume": -0.33, "a": -0.074, "c": -0.037}, "volume_above_measured_percent": -2.4, "magnetic_order": "none", "vCPU_hours": 0.87, "longest_run": "Our DFT code, PBE+D3 single point (56 atoms, 90 k-points, spin-polarised, light settings): 58 s on 16 vCPUs (AMD EPYC)"}, {"method": "rev-vdW-DF2", "program": "VASP 6.6.1", "values": {"volume": 13.68, "a": 7.649, "c": 7.557}, "minus_measured": {"volume": 0.01, "a": -0.007, "c": 0.018}, "volume_above_measured_percent": 0.1, "magnetic_order": "none"}, {"method": "revPBE+D3", "program": "our DFT code", "values": {"volume": 13.11, "a": 7.536, "c": 7.466}, "minus_measured": {"volume": -0.56, "a": -0.12, "c": -0.073}, "volume_above_measured_percent": -4.1, "magnetic_order": "none", "vCPU_hours": 0.98, "longest_run": "Our DFT code, revPBE+D3 single point (28 atoms, 5×5×5 k-mesh, spin-polarised, light settings): 70 s on 4 vCPUs (Intel Xeon)"}, {"method": "rVV10", "program": "VASP 6.6.1", "values": {"volume": 13.89, "a": 7.683, "c": 7.61}, "minus_measured": {"volume": 0.22, "a": 0.027, "c": 0.071}, "volume_above_measured_percent": 1.6, "magnetic_order": "none"}, {"method": "vdW-DF-cx", "program": "VASP 6.6.1", "values": {"volume": 13.6, "a": 7.634, "c": 7.542}, "minus_measured": {"volume": -0.07, "a": -0.022, "c": 0.003}, "volume_above_measured_percent": -0.5, "magnetic_order": "none"}, {"method": "vdW-DF2", "program": "VASP 6.6.1", "values": {"volume": 14.41, "a": 7.782, "c": 7.693}, "minus_measured": {"volume": 0.74, "a": 0.126, "c": 0.154}, "volume_above_measured_percent": 5.4, "magnetic_order": "none"}, {"method": "vdW-DF3-opt2", "program": "VASP 6.6.1", "values": {"volume": 13.63, "a": 7.642, "c": 7.547}, "minus_measured": {"volume": -0.04, "a": -0.014, "c": 0.008}, "volume_above_measured_percent": -0.3, "magnetic_order": "none"}], "meta-GGAs": [{"method": "LAK", "program": "VASP 6.6.1", "values": {"volume": 13.71, "a": 7.651, "c": 7.57}, "minus_measured": {"volume": 0.04, "a": -0.005, "c": 0.031}, "volume_above_measured_percent": 0.3, "magnetic_order": "none"}, {"method": "MS2", "program": "VASP 6.6.1", "values": {"volume": 13.49, "a": 7.613, "c": 7.527}, "minus_measured": {"volume": -0.18, "a": -0.043, "c": -0.012}, "volume_above_measured_percent": -1.3, "magnetic_order": "none"}, {"method": "OFR2", "program": "VASP 6.6.1", "values": {"volume": 13.43, "a": 7.604, "c": 7.508}, "minus_measured": {"volume": -0.24, "a": -0.052, "c": -0.031}, "volume_above_measured_percent": -1.8, "magnetic_order": "none"}, {"method": "revTPSS", "program": "VASP 6.6.1", "values": {"volume": 13.44, "a": 7.6, "c": 7.522}, "minus_measured": {"volume": -0.23, "a": -0.056, "c": -0.017}, "volume_above_measured_percent": -1.7, "magnetic_order": "none"}, {"method": "r²SCAN", "program": "our DFT code", "values": {"volume": 13.48, "a": 7.613, "c": 7.52}, "minus_measured": {"volume": -0.19, "a": -0.043, "c": -0.019}, "volume_above_measured_percent": -1.4, "magnetic_order": "none", "vCPU_hours": 0.77, "longest_run": "Our DFT code, r²SCAN single point with band energies (28 atoms, 150 k-points, bands at 80 k-points): 1.8 min on 4 vCPUs (Intel Xeon)"}, {"method": "r²SCAN", "program": "VASP 6.6.1", "values": {"volume": 13.43, "a": 7.602, "c": 7.514}, "minus_measured": {"volume": -0.24, "a": -0.054, "c": -0.025}, "volume_above_measured_percent": -1.7, "magnetic_order": "none"}, {"method": "r²SCAN+D3", "program": "our DFT code", "values": {"volume": 13.27, "a": 7.572, "c": 7.482}, "minus_measured": {"volume": -0.4, "a": -0.084, "c": -0.057}, "volume_above_measured_percent": -2.9, "magnetic_order": "none", "vCPU_hours": 1.0, "longest_run": "Our DFT code, r²SCAN+D3 single point (56 atoms, 90 k-points, spin-polarised, light settings): 56 s on 16 vCPUs (AMD EPYC)"}, {"method": "r²SCAN+D4", "program": "our DFT code", "values": {"volume": 13.34, "a": 7.587, "c": 7.495}, "minus_measured": {"volume": -0.33, "a": -0.069, "c": -0.044}, "volume_above_measured_percent": -2.4, "magnetic_order": "none", "vCPU_hours": 1.1, "longest_run": "Our DFT code, r²SCAN+D4 single point (56 atoms, 90 k-points, spin-polarised, light settings): 57 s on 16 vCPUs (AMD EPYC)"}, {"method": "r²SCAN+rVV10", "program": "our DFT code", "values": {"volume": 13.41, "a": 7.6, "c": 7.508}, "minus_measured": {"volume": -0.26, "a": -0.056, "c": -0.031}, "volume_above_measured_percent": -1.9, "magnetic_order": "none", "vCPU_hours": 1.1, "longest_run": "Our DFT code, r²SCAN+rVV10 single point (56 atoms, 90 k-points, spin-polarised, light settings): 74 s on 16 vCPUs (Intel Xeon)"}], "hybrid functionals": [{"method": "B3LYP", "program": "our DFT code", "values": {"volume": 13.72, "a": 7.652, "c": 7.578}, "minus_measured": {"volume": 0.05, "a": -0.004, "c": 0.039}, "volume_above_measured_percent": 0.4, "magnetic_order": "none", "vCPU_hours": 12, "longest_run": "Our DFT code, B3LYP relaxation (28 atoms, 4×4×4 k-mesh, 5 steps): 16 min on 16 vCPUs (Intel Xeon)"}, {"method": "HSE06", "program": "our DFT code", "values": {"volume": 13.38, "a": 7.586, "c": 7.519}, "minus_measured": {"volume": -0.29, "a": -0.07, "c": -0.02}, "volume_above_measured_percent": -2.1, "magnetic_order": "none", "vCPU_hours": 8.9, "longest_run": "Our DFT code, HSE06 relaxation (28 atoms, 4×4×4 k-mesh, 5 steps): 12 min on 16 vCPUs (Intel Xeon)"}, {"method": "HSE06+D3", "program": "our DFT code", "values": {"volume": 12.82, "a": 7.476, "c": 7.415}, "minus_measured": {"volume": -0.85, "a": -0.18, "c": -0.124}, "volume_above_measured_percent": -6.2, "magnetic_order": "none", "vCPU_hours": 11, "longest_run": "Our DFT code, HSE06+D3 single point (28 atoms, 4×4×4 k-mesh, spin-polarised): 9.3 min on 32 vCPUs (Intel Xeon)"}, {"method": "HSEsol", "program": "our DFT code", "values": {"volume": 13.14, "a": 7.542, "c": 7.472}, "minus_measured": {"volume": -0.53, "a": -0.114, "c": -0.067}, "volume_above_measured_percent": -3.8, "magnetic_order": "none", "vCPU_hours": 8.0, "longest_run": "Our DFT code, HSEsol relaxation (28 atoms, 4×4×4 k-mesh, 5 steps): 7.3 min on 16 vCPUs (AMD EPYC)"}, {"method": "PBE0", "program": "our DFT code", "values": {"volume": 13.36, "a": 7.58, "c": 7.516}, "minus_measured": {"volume": -0.31, "a": -0.076, "c": -0.023}, "volume_above_measured_percent": -2.3, "magnetic_order": "none", "vCPU_hours": 13, "longest_run": "Our DFT code, PBE0 relaxation (28 atoms, 4×4×4 k-mesh, 4 steps): 16 min on 16 vCPUs (Intel Xeon)"}, {"method": "r²SCAN0", "program": "our DFT code", "values": {"volume": 13.27, "a": 7.591, "c": 7.448}, "minus_measured": {"volume": -0.4, "a": -0.065, "c": -0.091}, "volume_above_measured_percent": -2.9, "magnetic_order": "ferromagnetic", "vCPU_hours": 43, "longest_run": "Our DFT code, r²SCAN0 relaxation (28 atoms, 4×4×4 k-mesh, spin-polarised, 4 steps): 35 min on 32 vCPUs (Intel Xeon)"}, {"method": "r²SCANh", "program": "our DFT code", "values": {"volume": 13.34, "a": 7.583, "c": 7.501}, "minus_measured": {"volume": -0.33, "a": -0.073, "c": -0.038}, "volume_above_measured_percent": -2.4, "magnetic_order": "none", "vCPU_hours": 9.4, "longest_run": "Our DFT code, r²SCANh single point (28 atoms, 4×4×4 k-mesh, spin-polarised): 10 min on 32 vCPUs (AMD EPYC)"}]}, "without_a_value": [{"methods": ["SCAN in VASP"], "why": "Our set-up doesn't run it."}, {"methods": ["PBE+U in our DFT code"], "why": "Our set-up doesn't run it: PBE+U's Hubbard U and elements' energies were fitted to oxides, and don't hold in an alloy."}]}